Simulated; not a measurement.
{"formula": "SrB4O7", "space_group": "Pmn2_1", "property": "cell", "units": {"volume": "Å³ per atom", "a": "Å", "b": "Å", "c": "Å"}, "notes": ["The measured volume is a single paper's, mostly at room temperature, and other papers' can differ from it by 1 or 2%.", "A calculated cell leaves out zero-point and thermal expansion, unless its method names them.", "The starting structure is a measured one from the Crystallography Open Database, with 24 atoms in the primitive cell.", "A method without structure_from relaxed the crystal itself. Its time sums all of its runs on this crystal, with any search of magnetic orders. A method with structure_from starts from that ground state, whose runs its time leaves out, and so does one with relaxed_again_from, which then relaxes the crystal by its own method. Runs on elements and free atoms, which many crystals share, are mostly left out too. Machines differ, so like runs' times can differ severalfold. K-points are counted before symmetry."], "measured": [{"quantity": "volume", "value": 8.42, "conditions": "at an unlisted temperature", "source": "Gaodeng Xuexiao Huaxue Xuebao 22, 154, 2001; COD 1532016"}, {"quantity": "a", "value": 10.724, "conditions": "at an unlisted temperature", "source": "Gaodeng Xuexiao Huaxue Xuebao 22, 154, 2001; COD 1532016"}, {"quantity": "b", "value": 4.447, "conditions": "at an unlisted temperature", "source": "Gaodeng Xuexiao Huaxue Xuebao 22, 154, 2001; COD 1532016"}, {"quantity": "c", "value": 4.239, "conditions": "at an unlisted temperature", "source": "Gaodeng Xuexiao Huaxue Xuebao 22, 154, 2001; COD 1532016"}], "calculated": {"learned potentials": [{"method": "MACE-MPA-0 (a learned potential that was trained on PBE), at its own relaxed structure and not DFT's", "program": "UPET 0.3.1; MACE 0.3.16; ASE 3.30", "calculation": "a look by learned potentials", "values": {"volume": 8.67}, "minus_measured": {"volume": 0.25}, "vCPU_hours": 1.6, "longest_run": "The learned potentials MACE-MPA-0, PET-MAD, PET-OMat and PET-OMATPES, relaxation in each (176 atoms): 4.0 min on 16 vCPUs (Intel Xeon)", "time_is_shared_with": ["PET-MAD", "PET-OMATPES", "PET-OMat"]}, {"method": "PET-MAD (a learned potential that was trained on r²SCAN), at its own relaxed structure and not DFT's", "program": "UPET 0.3.1; MACE 0.3.16; ASE 3.30", "calculation": "a look by learned potentials", "values": {"volume": 8.37}, "minus_measured": {"volume": -0.05}, "vCPU_hours": 1.6, "longest_run": "The learned potentials MACE-MPA-0, PET-MAD, PET-OMat and PET-OMATPES, relaxation in each (176 atoms): 4.0 min on 16 vCPUs (Intel Xeon)", "time_is_shared_with": ["PET-OMATPES", "PET-OMat", "MACE-MPA-0"]}, {"method": "PET-OMat (a learned potential that was trained on PBE), at its own relaxed structure and not DFT's", "program": "UPET 0.3.1; MACE 0.3.16; ASE 3.30", "calculation": "a look by learned potentials", "values": {"volume": 8.62}, "minus_measured": {"volume": 0.2}, "vCPU_hours": 1.6, "longest_run": "The learned potentials MACE-MPA-0, PET-MAD, PET-OMat and PET-OMATPES, relaxation in each (176 atoms): 4.0 min on 16 vCPUs (Intel Xeon)", "time_is_shared_with": ["PET-MAD", "PET-OMATPES", "MACE-MPA-0"]}, {"method": "PET-OMATPES (a learned potential that was trained on r²SCAN), at its own relaxed structure and not DFT's", "program": "UPET 0.3.1; MACE 0.3.16; ASE 3.30", "calculation": "a look by learned potentials", "values": {"volume": 8.4}, "minus_measured": {"volume": -0.02}, "vCPU_hours": 1.6, "longest_run": "The learned potentials MACE-MPA-0, PET-MAD, PET-OMat and PET-OMATPES, relaxation in each (176 atoms): 4.0 min on 16 vCPUs (Intel Xeon)", "time_is_shared_with": ["PET-MAD", "PET-OMat", "MACE-MPA-0"]}], "the local density approximation": [{"method": "LDA", "program": "our DFT code", "values": {"volume": 8.09, "a": 10.598, "b": 4.376, "c": 4.187}, "minus_measured": {"volume": -0.33, "a": -0.126, "b": -0.071, "c": -0.052}, "volume_above_measured_percent": -3.9, "vCPU_hours": 0.17, "longest_run": "Our DFT code, LDA single point (24 atoms, 60 k-points, spin-polarised): 20 s on 4 vCPUs (AMD EPYC)"}], "GGAs": [{"method": "AM05", "program": "VASP 6.6.1", "values": {"volume": 8.41, "a": 10.742, "b": 4.432, "c": 4.242}, "minus_measured": {"volume": -0.01, "a": 0.018, "b": -0.015, "c": 0.003}, "volume_above_measured_percent": -0.1}, {"method": "BLYP", "program": "our DFT code", "values": {"volume": 8.85, "a": 10.922, "b": 4.506, "c": 4.317}, "minus_measured": {"volume": 0.43, "a": 0.198, "b": 0.059, "c": 0.078}, "volume_above_measured_percent": 5.1, "vCPU_hours": 0.11, "longest_run": "Our DFT code, BLYP relaxation (24 atoms, 60 k-points, 7 steps): 17 s on 4 vCPUs (AMD EPYC)"}, {"method": "PBE", "program": "VASP 6.6.1", "values": {"volume": 8.63, "a": 10.826, "b": 4.471, "c": 4.279}, "minus_measured": {"volume": 0.21, "a": 0.102, "b": 0.024, "c": 0.04}, "volume_above_measured_percent": 2.5}, {"method": "PBE", "program": "our DFT code", "values": {"volume": 8.62, "a": 10.826, "b": 4.469, "c": 4.278}, "minus_measured": {"volume": 0.2, "a": 0.102, "b": 0.022, "c": 0.039}, "volume_above_measured_percent": 2.4, "vCPU_hours": 0.1, "longest_run": "Our DFT code, PBE relaxation (24 atoms, 60 k-points, 7 steps): 16 s on 4 vCPUs (AMD EPYC)"}, {"method": "PBEsol", "program": "our DFT code", "values": {"volume": 8.35, "a": 10.71, "b": 4.422, "c": 4.231}, "minus_measured": {"volume": -0.07, "a": -0.014, "b": -0.025, "c": -0.008}, "volume_above_measured_percent": -0.9, "vCPU_hours": 0.16, "longest_run": "Our DFT code, PBEsol relaxation (24 atoms, 60 k-points, 6 steps): 23 s on 4 vCPUs (AMD EPYC)"}, {"method": "PBEsol", "program": "VASP 6.6.1", "values": {"volume": 8.36, "a": 10.714, "b": 4.423, "c": 4.234}, "minus_measured": {"volume": -0.06, "a": -0.01, "b": -0.024, "c": -0.005}, "volume_above_measured_percent": -0.8}, {"method": "revPBE", "program": "our DFT code", "values": {"volume": 8.82, "a": 10.909, "b": 4.501, "c": 4.31}, "minus_measured": {"volume": 0.4, "a": 0.185, "b": 0.054, "c": 0.071}, "volume_above_measured_percent": 4.7, "vCPU_hours": 0.12, "longest_run": "Our DFT code, revPBE single point (24 atoms, 60 k-points, spin-polarised): 19 s on 4 vCPUs (AMD EPYC)"}, {"method": "RPBE", "program": "our DFT code", "values": {"volume": 8.89, "a": 10.936, "b": 4.512, "c": 4.322}, "minus_measured": {"volume": 0.47, "a": 0.212, "b": 0.065, "c": 0.083}, "volume_above_measured_percent": 5.5, "vCPU_hours": 0.14, "longest_run": "Our DFT code, RPBE single point (24 atoms, 192 k-points): 36 s on 4 vCPUs (AMD EPYC)"}], "GGAs with dispersion forces": [{"method": "BEEF-vdW", "program": "VASP 6.6.1", "values": {"volume": 8.66, "a": 10.831, "b": 4.476, "c": 4.287}, "minus_measured": {"volume": 0.24, "a": 0.107, "b": 0.029, "c": 0.048}, "volume_above_measured_percent": 2.8}, {"method": "optB86b-vdW", "program": "VASP 6.6.1", "values": {"volume": 8.44, "a": 10.733, "b": 4.438, "c": 4.25}, "minus_measured": {"volume": 0.02, "a": 0.009, "b": -0.009, "c": 0.011}, "volume_above_measured_percent": 0.2}, {"method": "optB88-vdW", "program": "VASP 6.6.1", "values": {"volume": 8.49, "a": 10.755, "b": 4.447, "c": 4.259}, "minus_measured": {"volume": 0.07, "a": 0.031, "b": 0.0, "c": 0.02}, "volume_above_measured_percent": 0.8}, {"method": "PBE+D3", "program": "our DFT code", "values": {"volume": 8.45, "a": 10.747, "b": 4.44, "c": 4.251}, "minus_measured": {"volume": 0.03, "a": 0.023, "b": -0.007, "c": 0.012}, "volume_above_measured_percent": 0.4, "vCPU_hours": 0.13, "longest_run": "Our DFT code, PBE+D3 relaxation (24 atoms, 60 k-points, 6 steps): 22 s on 4 vCPUs (AMD EPYC)"}, {"method": "rev-vdW-DF2", "program": "VASP 6.6.1", "values": {"volume": 8.44, "a": 10.736, "b": 4.439, "c": 4.25}, "minus_measured": {"volume": 0.02, "a": 0.012, "b": -0.008, "c": 0.011}, "volume_above_measured_percent": 0.2}, {"method": "revPBE+D3", "program": "our DFT code", "values": {"volume": 8.47, "a": 10.751, "b": 4.445, "c": 4.256}, "minus_measured": {"volume": 0.05, "a": 0.027, "b": -0.002, "c": 0.017}, "volume_above_measured_percent": 0.6, "vCPU_hours": 0.14, "longest_run": "Our DFT code, revPBE+D3 single point (24 atoms, 196 k-points): 33 s on 4 vCPUs (AMD EPYC)"}, {"method": "rVV10", "program": "VASP 6.6.1", "values": {"volume": 8.61, "a": 10.799, "b": 4.469, "c": 4.283}, "minus_measured": {"volume": 0.19, "a": 0.075, "b": 0.022, "c": 0.044}, "volume_above_measured_percent": 2.2}, {"method": "vdW-DF-cx", "program": "VASP 6.6.1", "values": {"volume": 8.39, "a": 10.715, "b": 4.43, "c": 4.242}, "minus_measured": {"volume": -0.03, "a": -0.009, "b": -0.017, "c": 0.003}, "volume_above_measured_percent": -0.4}, {"method": "vdW-DF2", "program": "VASP 6.6.1", "values": {"volume": 8.87, "a": 10.901, "b": 4.511, "c": 4.327}, "minus_measured": {"volume": 0.45, "a": 0.177, "b": 0.064, "c": 0.088}, "volume_above_measured_percent": 5.3}, {"method": "vdW-DF3-opt2", "program": "VASP 6.6.1", "values": {"volume": 8.4, "a": 10.718, "b": 4.432, "c": 4.243}, "minus_measured": {"volume": -0.02, "a": -0.006, "b": -0.015, "c": 0.004}, "volume_above_measured_percent": -0.3}], "meta-GGAs": [{"method": "LAK", "program": "VASP 6.6.1", "values": {"volume": 8.5, "a": 10.761, "b": 4.451, "c": 4.26}, "minus_measured": {"volume": 0.08, "a": 0.037, "b": 0.004, "c": 0.021}, "volume_above_measured_percent": 0.9}, {"method": "MS2", "program": "VASP 6.6.1", "values": {"volume": 8.34, "a": 10.708, "b": 4.419, "c": 4.229}, "minus_measured": {"volume": -0.08, "a": -0.016, "b": -0.028, "c": -0.01}, "volume_above_measured_percent": -1.0}, {"method": "revTPSS", "program": "VASP 6.6.1", "values": {"volume": 8.44, "a": 10.74, "b": 4.439, "c": 4.247}, "minus_measured": {"volume": 0.02, "a": 0.016, "b": -0.008, "c": 0.008}, "volume_above_measured_percent": 0.2}, {"method": "r²SCAN", "program": "our DFT code", "values": {"volume": 8.38, "a": 10.719, "b": 4.429, "c": 4.238}, "minus_measured": {"volume": -0.04, "a": -0.005, "b": -0.018, "c": -0.001}, "volume_above_measured_percent": -0.5, "vCPU_hours": 0.16, "longest_run": "Our DFT code, r²SCAN single point (24 atoms, 196 k-points): 33 s on 4 vCPUs (Intel Xeon)"}, {"method": "r²SCAN", "program": "VASP 6.6.1", "values": {"volume": 8.38, "a": 10.715, "b": 4.429, "c": 4.24}, "minus_measured": {"volume": -0.04, "a": -0.009, "b": -0.018, "c": 0.001}, "volume_above_measured_percent": -0.5}, {"method": "r²SCAN", "program": "ABINIT 10.8.3", "values": {"volume": 8.39, "a": 10.722, "b": 4.43, "c": 4.239}, "minus_measured": {"volume": -0.03, "a": -0.002, "b": -0.017, "c": 0.0}, "volume_above_measured_percent": -0.4}, {"method": "r²SCAN+D3", "program": "our DFT code", "values": {"volume": 8.31, "a": 10.684, "b": 4.416, "c": 4.226}, "minus_measured": {"volume": -0.11, "a": -0.04, "b": -0.031, "c": -0.013}, "volume_above_measured_percent": -1.4, "vCPU_hours": 0.14, "longest_run": "Our DFT code, r²SCAN+D3 single point (24 atoms, 60 k-points, spin-polarised): 24 s on 4 vCPUs (AMD EPYC)"}, {"method": "r²SCAN+D4", "program": "our DFT code", "values": {"volume": 8.32, "a": 10.689, "b": 4.418, "c": 4.228}, "minus_measured": {"volume": -0.1, "a": -0.035, "b": -0.029, "c": -0.011}, "volume_above_measured_percent": -1.2, "vCPU_hours": 0.17, "longest_run": "Our DFT code, r²SCAN+D4 single point (24 atoms, 196 k-points): 37 s on 4 vCPUs (AMD EPYC)"}, {"method": "r²SCAN+rVV10", "program": "our DFT code", "values": {"volume": 8.3, "a": 10.679, "b": 4.416, "c": 4.226}, "minus_measured": {"volume": -0.12, "a": -0.045, "b": -0.031, "c": -0.013}, "volume_above_measured_percent": -1.4, "vCPU_hours": 0.17, "longest_run": "Our DFT code, r²SCAN+rVV10 single point (24 atoms, 196 k-points): 26 s on 4 vCPUs (Intel Xeon 6975P-C)"}, {"method": "SCAN", "program": "VASP 6.6.1", "values": {"volume": 8.31, "a": 10.679, "b": 4.416, "c": 4.227}, "minus_measured": {"volume": -0.11, "a": -0.045, "b": -0.031, "c": -0.012}, "volume_above_measured_percent": -1.4}], "hybrid functionals": [{"method": "B3LYP", "program": "our DFT code", "values": {"volume": 8.57, "a": 10.814, "b": 4.459, "c": 4.267}, "minus_measured": {"volume": 0.15, "a": 0.09, "b": 0.012, "c": 0.028}, "volume_above_measured_percent": 1.8, "vCPU_hours": 0.71, "longest_run": "Our DFT code, B3LYP single point with band energies (24 atoms, 36 k-points, bands at 5 k-points): 64 s on 16 vCPUs (Intel Xeon)"}, {"method": "HSE06", "program": "our DFT code", "values": {"volume": 8.37, "a": 10.728, "b": 4.424, "c": 4.232}, "minus_measured": {"volume": -0.05, "a": 0.004, "b": -0.023, "c": -0.007}, "volume_above_measured_percent": -0.6, "vCPU_hours": 0.33, "H100_GPU_hours": 0.00078, "longest_run": "Our DFT code, r²SCAN single point (24 atoms, 196 k-points): 33 s on 4 vCPUs (Intel Xeon)"}, {"method": "HSE06", "program": "VASP 6.6.1", "values": {"volume": 8.37, "a": 10.726, "b": 4.424, "c": 4.232}, "minus_measured": {"volume": -0.05, "a": 0.002, "b": -0.023, "c": -0.007}, "volume_above_measured_percent": -0.7}, {"method": "HSE06+D3", "program": "our DFT code", "values": {"volume": 8.2, "a": 10.646, "b": 4.396, "c": 4.205}, "minus_measured": {"volume": -0.22, "a": -0.078, "b": -0.051, "c": -0.034}, "volume_above_measured_percent": -2.6, "vCPU_hours": 0.35, "longest_run": "Our DFT code, r²SCAN+rVV10 single point (24 atoms, 196 k-points): 26 s on 4 vCPUs (Intel Xeon 6975P-C)"}, {"method": "HSEsol", "program": "our DFT code", "values": {"volume": 8.18, "a": 10.644, "b": 4.392, "c": 4.2}, "minus_measured": {"volume": -0.24, "a": -0.08, "b": -0.055, "c": -0.039}, "volume_above_measured_percent": -2.9, "vCPU_hours": 0.86, "longest_run": "Our DFT code, HSEsol relaxation (24 atoms, 18 k-points, 6 steps): 1.9 min on 16 vCPUs (AMD EPYC)"}, {"method": "PBE0", "program": "our DFT code", "values": {"volume": 8.36, "a": 10.725, "b": 4.423, "c": 4.231}, "minus_measured": {"volume": -0.06, "a": 0.001, "b": -0.024, "c": -0.008}, "volume_above_measured_percent": -0.7, "vCPU_hours": 0.56, "longest_run": "Our DFT code, PBE0 single point with band energies (24 atoms, 36 k-points, bands at 4 k-points): 56 s on 16 vCPUs (Intel Xeon)"}, {"method": "r²SCAN0", "program": "our DFT code", "values": {"volume": 8.24, "a": 10.664, "b": 4.403, "c": 4.211}, "minus_measured": {"volume": -0.18, "a": -0.06, "b": -0.044, "c": -0.028}, "volume_above_measured_percent": -2.2, "vCPU_hours": 0.4, "longest_run": "Our DFT code, r²SCAN single point with band energies (24 atoms, 60 k-points, bands at 85 k-points): 46 s on 4 vCPUs (Intel Xeon Platinum 8488C)"}, {"method": "r²SCANh", "program": "our DFT code", "values": {"volume": 8.32, "a": 10.697, "b": 4.418, "c": 4.227}, "minus_measured": {"volume": -0.1, "a": -0.027, "b": -0.029, "c": -0.012}, "volume_above_measured_percent": -1.2, "vCPU_hours": 0.38, "longest_run": "Our DFT code, r²SCAN single point (24 atoms, 196 k-points): 38 s on 4 vCPUs (AMD EPYC)"}]}, "without_a_value": [{"methods": ["r²SCAN-L in VASP"], "why": "Our set-up doesn't run it."}, {"methods": ["OFR2 in VASP"], "why": "Our set-up doesn't run it."}]}